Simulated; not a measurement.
{"formula": "GaBr3", "space_group": "P2_1/c", "property": "cell", "units": {"volume": "Å³ per atom", "a": "Å", "b": "Å", "c": "Å", "β": "degrees"}, "notes": ["The measured volume is a single paper's, mostly at room temperature, and other papers' can differ from it by 1 or 2%.", "A calculated cell leaves out zero-point and thermal expansion, unless its method names them.", "The starting structure is a measured one from the Crystallography Open Database, with 16 atoms in the primitive cell.", "The measured cell has been carried to the calculated one's setting, which needn't be its paper's.", "A method without structure_from relaxed the crystal itself. Its time sums all of its runs on this crystal, with any search of magnetic orders. A method with structure_from starts from that ground state, whose runs its time leaves out, and so does one with relaxed_again_from, which then relaxes the crystal by its own method. Runs on elements and free atoms, which many crystals share, are mostly left out too. Machines differ, so like runs' times can differ severalfold. K-points are counted before symmetry."], "notes_on_several_methods": [{"methods": ["MACE-MPA-0 (a learned potential that was trained on PBE), at its own relaxed structure and not DFT's", "PET-MAD (a learned potential that was trained on r²SCAN), at its own relaxed structure and not DFT's", "PET-OMat (a learned potential that was trained on PBE), at its own relaxed structure and not DFT's", "PET-OMATPES (a learned potential that was trained on r²SCAN), at its own relaxed structure and not DFT's"], "note": "If its parts are held together only weakly, the volume can be far off, since the energy then changes little with the gaps between them and no potential has dispersion."}], "caution": "Some of these results are doubtful; see the notes after them.", "measured": [{"quantity": "volume", "value": 32.76, "conditions": "at an unlisted temperature", "source": "Zeitschrift für Kristallographie 219, 88, 2004; COD 8103998"}, {"quantity": "a", "value": 8.874, "conditions": "at an unlisted temperature", "source": "Zeitschrift für Kristallographie 219, 88, 2004; COD 8103998"}, {"quantity": "b", "value": 5.637, "conditions": "at an unlisted temperature", "source": "Zeitschrift für Kristallographie 219, 88, 2004; COD 8103998"}, {"quantity": "c", "value": 11.006, "conditions": "at an unlisted temperature", "source": "Zeitschrift für Kristallographie 219, 88, 2004; COD 8103998"}, {"quantity": "β", "value": 107.81, "conditions": "at an unlisted temperature", "source": "Zeitschrift für Kristallographie 219, 88, 2004; COD 8103998"}], "calculated": {"learned potentials": [{"method": "MACE-MPA-0 (a learned potential that was trained on PBE), at its own relaxed structure and not DFT's", "program": "UPET 0.3.1; MACE 0.3.16; ASE 3.30", "calculation": "a look by learned potentials", "values": {"volume": 40.05}, "minus_measured": {"volume": 7.29}, "vCPU_hours": 0.33, "longest_run": "The learned potentials MACE-MPA-0, PET-MAD, PET-OMat and PET-OMATPES, relaxation in each (40 atoms): 82 s on 4 vCPUs (AMD EPYC)", "time_is_shared_with": ["PET-MAD", "PET-OMATPES", "PET-OMat"]}, {"method": "PET-MAD (a learned potential that was trained on r²SCAN), at its own relaxed structure and not DFT's", "program": "UPET 0.3.1; MACE 0.3.16; ASE 3.30", "calculation": "a look by learned potentials", "values": {"volume": 34.48}, "minus_measured": {"volume": 1.72}, "vCPU_hours": 0.33, "longest_run": "The learned potentials MACE-MPA-0, PET-MAD, PET-OMat and PET-OMATPES, relaxation in each (40 atoms): 82 s on 4 vCPUs (AMD EPYC)", "time_is_shared_with": ["PET-OMATPES", "PET-OMat", "MACE-MPA-0"]}, {"method": "PET-OMat (a learned potential that was trained on PBE), at its own relaxed structure and not DFT's", "program": "UPET 0.3.1; MACE 0.3.16; ASE 3.30", "calculation": "a look by learned potentials", "values": {"volume": 43.15}, "minus_measured": {"volume": 10.39}, "vCPU_hours": 0.33, "longest_run": "The learned potentials MACE-MPA-0, PET-MAD, PET-OMat and PET-OMATPES, relaxation in each (40 atoms): 82 s on 4 vCPUs (AMD EPYC)", "time_is_shared_with": ["PET-MAD", "PET-OMATPES", "MACE-MPA-0"]}, {"method": "PET-OMATPES (a learned potential that was trained on r²SCAN), at its own relaxed structure and not DFT's", "program": "UPET 0.3.1; MACE 0.3.16; ASE 3.30", "calculation": "a look by learned potentials", "values": {"volume": 34.89}, "minus_measured": {"volume": 2.13}, "vCPU_hours": 0.33, "longest_run": "The learned potentials MACE-MPA-0, PET-MAD, PET-OMat and PET-OMATPES, relaxation in each (40 atoms): 82 s on 4 vCPUs (AMD EPYC)", "time_is_shared_with": ["PET-MAD", "PET-OMat", "MACE-MPA-0"]}], "the local density approximation": [{"method": "LDA", "program": "our DFT code", "values": {"volume": 28.9, "a": 8.583, "b": 5.358, "c": 10.546, "β": 107.53}, "minus_measured": {"volume": -3.86, "a": -0.291, "b": -0.279, "c": -0.46, "β": -0.28}, "volume_above_measured_percent": -11.8, "vCPU_hours": 0.11, "longest_run": "Our DFT code, LDA relaxation (16 atoms, 24 k-points, 8 steps): 16 s on 4 vCPUs (AMD EPYC)"}], "GGAs": [{"method": "BLYP", "program": "our DFT code", "caution": "Some of these results are doubtful; see the notes after them.", "values": {"volume": 171.93}, "minus_measured": {"volume": 139.17}, "volume_above_measured_percent": 424.8, "vCPU_hours": 0.58, "longest_run": "Our DFT code, BLYP relaxation (16 atoms, 24 k-points, 26 steps): 3.5 min on 4 vCPUs (AMD EPYC)"}, {"method": "PBE", "program": "VASP 6.6.1", "caution": "Some of these results are doubtful; see the notes after them.", "values": {"volume": 44.18, "a": 9.582, "b": 6.461, "c": 12.039, "β": 108.47}, "minus_measured": {"volume": 11.42, "a": 0.708, "b": 0.824, "c": 1.033, "β": 0.66}, "volume_above_measured_percent": 34.9}, {"method": "PBE", "program": "our DFT code", "caution": "Some of these results are doubtful; see the notes after them.", "values": {"volume": 44.13, "a": 9.569, "b": 6.478, "c": 12.021, "β": 108.66}, "minus_measured": {"volume": 11.37, "a": 0.695, "b": 0.841, "c": 1.015, "β": 0.85}, "volume_above_measured_percent": 34.7, "vCPU_hours": 0.15, "longest_run": "Our DFT code, PBE relaxation (16 atoms, 24 k-points, 11 steps): 29 s on 4 vCPUs (AMD EPYC)"}, {"method": "PBEsol", "program": "our DFT code", "values": {"volume": 34.18, "a": 8.983, "b": 5.785, "c": 11.041, "β": 107.65}, "minus_measured": {"volume": 1.42, "a": 0.109, "b": 0.148, "c": 0.035, "β": -0.16}, "volume_above_measured_percent": 4.3, "vCPU_hours": 0.16, "longest_run": "Our DFT code, PBEsol relaxation (16 atoms, 24 k-points, 8 steps): 19 s on 4 vCPUs (AMD EPYC)"}, {"method": "PBEsol", "program": "VASP 6.6.1", "values": {"volume": 34.22, "a": 8.989, "b": 5.79, "c": 11.035, "β": 107.6}, "minus_measured": {"volume": 1.46, "a": 0.115, "b": 0.153, "c": 0.029, "β": -0.21}, "volume_above_measured_percent": 4.5}, {"method": "revPBE", "program": "our DFT code", "caution": "Some of these results are doubtful; see the notes after them.", "values": {"volume": 68.76, "a": 10.235, "b": 8.266, "c": 13.847, "β": 110.08}, "minus_measured": {"volume": 36.0, "a": 1.361, "b": 2.629, "c": 2.841, "β": 2.27}, "volume_above_measured_percent": 109.9, "vCPU_hours": 0.36, "longest_run": "Our DFT code, revPBE relaxation (16 atoms, 24 k-points, 21 steps): 93 s on 4 vCPUs (AMD EPYC)"}, {"method": "RPBE", "program": "our DFT code", "caution": "Some of these results are doubtful; see the notes after them.", "values": {"volume": 56.07, "a": 10.103, "b": 7.154, "c": 13.198, "β": 109.87}, "minus_measured": {"volume": 23.31, "a": 1.229, "b": 1.517, "c": 2.192, "β": 2.06}, "volume_above_measured_percent": 71.1, "vCPU_hours": 0.17, "longest_run": "Our DFT code, RPBE relaxation (16 atoms, 24 k-points, 12 steps): 34 s on 4 vCPUs (AMD EPYC)"}], "GGAs with dispersion forces": [{"method": "BEEF-vdW", "program": "VASP 6.6.1", "values": {"volume": 38.74, "a": 9.328, "b": 5.998, "c": 11.656, "β": 108.13}, "minus_measured": {"volume": 5.98, "a": 0.454, "b": 0.361, "c": 0.65, "β": 0.32}, "volume_above_measured_percent": 18.3}, {"method": "optB86b-vdW", "program": "VASP 6.6.1", "values": {"volume": 31.89, "a": 8.855, "b": 5.536, "c": 10.922, "β": 107.67}, "minus_measured": {"volume": -0.87, "a": -0.019, "b": -0.101, "c": -0.084, "β": -0.14}, "volume_above_measured_percent": -2.7}, {"method": "optB88-vdW", "program": "VASP 6.6.1", "values": {"volume": 32.08, "a": 8.886, "b": 5.54, "c": 10.939, "β": 107.63}, "minus_measured": {"volume": -0.68, "a": 0.012, "b": -0.097, "c": -0.067, "β": -0.18}, "volume_above_measured_percent": -2.1}, {"method": "PBE+D3", "program": "our DFT code", "values": {"volume": 32.59, "a": 8.907, "b": 5.591, "c": 10.992, "β": 107.68}, "minus_measured": {"volume": -0.17, "a": 0.033, "b": -0.046, "c": -0.014, "β": -0.13}, "volume_above_measured_percent": -0.5, "vCPU_hours": 0.11, "longest_run": "Our DFT code, PBE+D3 relaxation (16 atoms, 24 k-points, 7 steps): 15 s on 4 vCPUs (AMD EPYC)"}, {"method": "rev-vdW-DF2", "program": "VASP 6.6.1", "values": {"volume": 32.15, "a": 8.883, "b": 5.554, "c": 10.941, "β": 107.63}, "minus_measured": {"volume": -0.61, "a": 0.009, "b": -0.083, "c": -0.065, "β": -0.18}, "volume_above_measured_percent": -1.9}, {"method": "revPBE+D3", "program": "our DFT code", "values": {"volume": 31.78, "a": 8.857, "b": 5.505, "c": 10.948, "β": 107.72}, "minus_measured": {"volume": -0.98, "a": -0.017, "b": -0.132, "c": -0.058, "β": -0.09}, "volume_above_measured_percent": -3.0, "vCPU_hours": 0.12, "longest_run": "Our DFT code, revPBE+D3 relaxation (16 atoms, 24 k-points, 7 steps): 15 s on 4 vCPUs (AMD EPYC)"}, {"method": "rVV10", "program": "VASP 6.6.1", "values": {"volume": 31.69, "a": 8.875, "b": 5.503, "c": 10.888, "β": 107.53}, "minus_measured": {"volume": -1.07, "a": 0.001, "b": -0.134, "c": -0.118, "β": -0.28}, "volume_above_measured_percent": -3.3}, {"method": "vdW-DF-cx", "program": "VASP 6.6.1", "values": {"volume": 32.58, "a": 8.894, "b": 5.601, "c": 10.984, "β": 107.69}, "minus_measured": {"volume": -0.18, "a": 0.02, "b": -0.036, "c": -0.022, "β": -0.12}, "volume_above_measured_percent": -0.5}, {"method": "vdW-DF2", "program": "VASP 6.6.1", "values": {"volume": 35.23, "a": 9.181, "b": 5.724, "c": 11.248, "β": 107.52}, "minus_measured": {"volume": 2.47, "a": 0.307, "b": 0.087, "c": 0.242, "β": -0.29}, "volume_above_measured_percent": 7.5}, {"method": "vdW-DF3-opt2", "program": "VASP 6.6.1", "values": {"volume": 31.28, "a": 8.814, "b": 5.492, "c": 10.849, "β": 107.62}, "minus_measured": {"volume": -1.48, "a": -0.06, "b": -0.145, "c": -0.157, "β": -0.19}, "volume_above_measured_percent": -4.5}], "meta-GGAs": [{"method": "LAK", "program": "VASP 6.6.1", "values": {"volume": 32.86, "a": 8.912, "b": 5.614, "c": 11.032, "β": 107.73}, "minus_measured": {"volume": 0.1, "a": 0.038, "b": -0.023, "c": 0.026, "β": -0.08}, "volume_above_measured_percent": 0.3}, {"method": "MS2", "program": "VASP 6.6.1", "values": {"volume": 36.66, "a": 9.123, "b": 5.933, "c": 11.401, "β": 108.09}, "minus_measured": {"volume": 3.9, "a": 0.249, "b": 0.296, "c": 0.395, "β": 0.28}, "volume_above_measured_percent": 11.9}, {"method": "OFR2", "program": "VASP 6.6.1", "values": {"volume": 31.99, "a": 8.815, "b": 5.583, "c": 10.921, "β": 107.76}, "minus_measured": {"volume": -0.77, "a": -0.059, "b": -0.054, "c": -0.085, "β": -0.05}, "volume_above_measured_percent": -2.4}, {"method": "revTPSS", "program": "VASP 6.6.1", "caution": "Some of these results are doubtful; see the notes after them.", "values": {"volume": 53.28, "a": 10.064, "b": 6.897, "c": 12.991, "β": 109}, "minus_measured": {"volume": 20.52, "a": 1.19, "b": 1.26, "c": 1.985, "β": 1.19}, "volume_above_measured_percent": 62.6}, {"method": "r²SCAN", "program": "our DFT code", "values": {"volume": 34.93, "a": 9.027, "b": 5.793, "c": 11.234, "β": 107.92}, "minus_measured": {"volume": 2.17, "a": 0.153, "b": 0.156, "c": 0.228, "β": 0.11}, "volume_above_measured_percent": 6.6, "vCPU_hours": 0.14, "longest_run": "Our DFT code, r²SCAN single point (16 atoms, 24 k-points, spin-polarised): 13 s on 4 vCPUs (AMD EPYC)"}, {"method": "r²SCAN", "program": "VASP 6.6.1", "values": {"volume": 34.89, "a": 9.031, "b": 5.78, "c": 11.236, "β": 107.86}, "minus_measured": {"volume": 2.13, "a": 0.157, "b": 0.143, "c": 0.23, "β": 0.05}, "volume_above_measured_percent": 6.5}, {"method": "r²SCAN", "program": "ABINIT 10.8.3", "values": {"volume": 34.88, "a": 9.022, "b": 5.789, "c": 11.23, "β": 107.92}, "minus_measured": {"volume": 2.12, "a": 0.148, "b": 0.152, "c": 0.224, "β": 0.11}, "volume_above_measured_percent": 6.5}, {"method": "r²SCAN+D3", "program": "our DFT code", "values": {"volume": 32.38, "a": 8.855, "b": 5.599, "c": 10.975, "β": 107.81}, "minus_measured": {"volume": -0.38, "a": -0.019, "b": -0.038, "c": -0.031, "β": 0.0}, "volume_above_measured_percent": -1.2, "vCPU_hours": 0.17, "longest_run": "Our DFT code, r²SCAN+D3 single point (16 atoms, 24 k-points, spin-polarised): 13 s on 4 vCPUs (AMD EPYC)"}, {"method": "r²SCAN+D4", "program": "our DFT code", "values": {"volume": 32.65, "a": 8.876, "b": 5.62, "c": 10.999, "β": 107.81}, "minus_measured": {"volume": -0.11, "a": 0.002, "b": -0.017, "c": -0.007, "β": 0.0}, "volume_above_measured_percent": -0.3, "vCPU_hours": 0.14, "longest_run": "Our DFT code, r²SCAN+D4 single point (16 atoms, 24 k-points, spin-polarised): 12 s on 4 vCPUs (AMD EPYC)"}, {"method": "r²SCAN+rVV10", "program": "our DFT code", "values": {"volume": 31.57, "a": 8.793, "b": 5.536, "c": 10.9, "β": 107.8}, "minus_measured": {"volume": -1.19, "a": -0.081, "b": -0.101, "c": -0.106, "β": -0.01}, "volume_above_measured_percent": -3.6, "vCPU_hours": 0.2, "longest_run": "Our DFT code, r²SCAN+rVV10 single point with band energies (16 atoms, 24 k-points, bands at 73 k-points): 10 s on 16 vCPUs (AMD EPYC)"}, {"method": "r²SCAN-L", "program": "VASP 6.6.1", "values": {"volume": 34.47, "a": 9.001, "b": 5.746, "c": 11.199, "β": 107.79}, "minus_measured": {"volume": 1.71, "a": 0.127, "b": 0.109, "c": 0.193, "β": -0.02}, "volume_above_measured_percent": 5.2}, {"method": "SCAN", "program": "VASP 6.6.1", "values": {"volume": 33.84, "a": 8.982, "b": 5.698, "c": 11.118, "β": 107.89}, "minus_measured": {"volume": 1.08, "a": 0.108, "b": 0.061, "c": 0.112, "β": 0.08}, "volume_above_measured_percent": 3.3}], "hybrid functionals": [{"method": "B3LYP", "program": "our DFT code", "caution": "Some of these results are doubtful; see the notes after them.", "values": {"volume": 132.63}, "minus_measured": {"volume": 99.87}, "volume_above_measured_percent": 304.9, "vCPU_hours": 1.7, "longest_run": "Our DFT code, B3LYP relaxation (16 atoms, 9 k-points, 19 steps): 3.5 min on 16 vCPUs (AMD EPYC)"}, {"method": "HSE06", "program": "our DFT code", "caution": "Some of these results are doubtful; see the notes after them.", "values": {"volume": 42.52, "a": 9.473, "b": 6.331, "c": 11.953, "β": 108.39}, "minus_measured": {"volume": 9.76, "a": 0.599, "b": 0.694, "c": 0.947, "β": 0.58}, "volume_above_measured_percent": 29.8, "vCPU_hours": 0.71, "longest_run": "Our DFT code, HSE06 relaxation (16 atoms, 9 k-points, 8 steps): 37 s on 16 vCPUs (AMD EPYC)"}, {"method": "HSE06", "program": "VASP 6.6.1", "caution": "Some of these results are doubtful; see the notes after them.", "values": {"volume": 42.84, "a": 9.505, "b": 6.401, "c": 11.868, "β": 108.34}, "minus_measured": {"volume": 10.08, "a": 0.631, "b": 0.764, "c": 0.862, "β": 0.53}, "volume_above_measured_percent": 30.8}, {"method": "HSE06+D3", "program": "our DFT code", "values": {"volume": 31.43, "a": 8.801, "b": 5.506, "c": 10.895, "β": 107.74}, "minus_measured": {"volume": -1.33, "a": -0.073, "b": -0.131, "c": -0.111, "β": -0.07}, "volume_above_measured_percent": -4.1, "vCPU_hours": 0.49, "longest_run": "Our DFT code, HSE06+D3 relaxation (16 atoms, 9 k-points, 6 steps): 39 s on 16 vCPUs (Intel Xeon)"}, {"method": "HSEsol", "program": "our DFT code", "values": {"volume": 34.89, "a": 9.02, "b": 5.797, "c": 11.218, "β": 107.86}, "minus_measured": {"volume": 2.13, "a": 0.146, "b": 0.16, "c": 0.212, "β": 0.05}, "volume_above_measured_percent": 6.5, "vCPU_hours": 1.2, "longest_run": "Our DFT code, HSEsol relaxation (16 atoms, 9 k-points, 4 steps): 2.8 min on 16 vCPUs (AMD EPYC)"}, {"method": "PBE0", "program": "our DFT code", "caution": "Some of these results are doubtful; see the notes after them.", "values": {"volume": 42.74, "a": 9.487, "b": 6.343, "c": 11.973, "β": 108.36}, "minus_measured": {"volume": 9.98, "a": 0.613, "b": 0.706, "c": 0.967, "β": 0.55}, "volume_above_measured_percent": 30.5, "vCPU_hours": 0.76, "longest_run": "Our DFT code, PBE0 relaxation (16 atoms, 9 k-points, 8 steps): 48 s on 16 vCPUs (AMD EPYC)"}, {"method": "r²SCAN0", "program": "our DFT code", "values": {"volume": 34.91, "a": 9.015, "b": 5.794, "c": 11.242, "β": 107.96}, "minus_measured": {"volume": 2.15, "a": 0.141, "b": 0.157, "c": 0.236, "β": 0.15}, "volume_above_measured_percent": 6.6, "vCPU_hours": 0.48, "longest_run": "Our DFT code, r²SCAN0 relaxation (16 atoms, 9 k-points, 4 steps): 45 s on 16 vCPUs (AMD EPYC)"}, {"method": "r²SCANh", "program": "our DFT code", "values": {"volume": 34.92, "a": 9.022, "b": 5.793, "c": 11.239, "β": 107.94}, "minus_measured": {"volume": 2.16, "a": 0.148, "b": 0.156, "c": 0.233, "β": 0.13}, "volume_above_measured_percent": 6.6, "vCPU_hours": 0.36, "longest_run": "Our DFT code, r²SCANh relaxation (16 atoms, 9 k-points, 4 steps): 22 s on 16 vCPUs (AMD EPYC)"}]}, "without_a_value": [{"methods": ["AM05 in VASP"], "why": "It gave no result. The electrons did not reach self-consistency."}], "notes_on_the_results": {"notes_on_several_methods": [{"methods": ["BLYP", "revPBE", "RPBE", "revTPSS", "B3LYP"], "note": "Its relaxation moved far from the starting structure, so its bonding may differ from the real crystal's."}, {"methods": ["BLYP", "PBE", "revPBE", "RPBE", "revTPSS", "B3LYP", "HSE06", "PBE0"], "note": "Its layers, chains or molecules are all but unbound in this functional, so its volume probably depends on where the relaxation stopped."}]}}